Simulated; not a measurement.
{"formula": "CdMoTeO6", "space_group": "P-42_1m", "property": "permittivity and refractive index", "units": {}, "notes": ["The starting structure is a measured one from the Crystallography Open Database, with 18 atoms in the primitive cell.", "A method without structure_from relaxed the crystal itself. Its time sums all of its runs on this crystal, with any search of magnetic orders. A method with structure_from starts from that ground state, whose runs its time leaves out, and so does one with relaxed_again_from, which then relaxes the crystal by its own method. Runs on elements and free atoms, which many crystals share, are mostly left out too. Machines differ, so like runs' times can differ severalfold. K-points are counted before symmetry."], "measured": [{"quantity": "birefringence", "value": 0.2219, "conditions": "for light of 1,546.7 nm, optically negative, on a single crystal", "source": "Tian and co-authors"}], "calculated": {"hybrid functionals": [{"method": "r²SCAN+rVV10 with independent particles and HSE06's gap, at 589 nm", "program": "dft", "structure_from": "r²SCAN+rVV10", "calculation": "an absorption spectrum", "qualified_as": {"birefringence": "in size; not at the measured wavelength"}, "values": {"birefringence": 0.176}, "vCPU_hours": 0.48, "longest_run": "r²SCAN+rVV10 single point with independent-particle optics (18 atoms, 64 k-points, 64 empty bands): 3.8 min on 4 vCPUs (AMD EPYC)", "time_is_shared_with": ["r²SCAN+rVV10 with independent particles and HSE06's gap, at long wavelengths"]}, {"method": "r²SCAN+rVV10 with independent particles and HSE06's gap, at long wavelengths", "program": "dft", "structure_from": "r²SCAN+rVV10", "calculation": "an absorption spectrum", "qualified_as": {"birefringence": "in size; not at the measured wavelength"}, "values": {"birefringence": 0.149}, "vCPU_hours": 0.48, "longest_run": "r²SCAN+rVV10 single point with independent-particle optics (18 atoms, 64 k-points, 64 empty bands): 3.8 min on 4 vCPUs (AMD EPYC)", "time_is_shared_with": ["r²SCAN+rVV10 with independent particles and HSE06's gap, at 589 nm"]}]}}